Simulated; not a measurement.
{"formula": "Cs4PbBr6", "space_group": "R-3c", "property": "cell", "units": {"volume": "Å³ per atom", "a": "Å", "c": "Å"}, "notes": ["The measured volume is a single paper's, mostly at room temperature, and other papers' can differ from it by 1 or 2%.", "A calculated cell leaves out zero-point and thermal expansion, unless its method names them.", "The starting structure is a measured one from the Crystallography Open Database, with 22 atoms in the primitive cell.", "A method without structure_from relaxed the crystal itself. Its time sums all of its runs on this crystal, with any search of magnetic orders. A method with structure_from starts from that ground state, whose runs its time leaves out, and so does one with relaxed_again_from, which then relaxes the crystal by its own method. Runs on elements and free atoms, which many crystals share, are mostly left out too. Machines differ, so like runs' times can differ severalfold. K-points are counted before symmetry."], "measured": [{"quantity": "volume", "value": 42.74, "conditions": "at an unlisted temperature", "source": "Chemistry of Materials, 2017; COD 4002857"}, {"quantity": "a", "value": 13.722, "conditions": "at an unlisted temperature", "source": "Chemistry of Materials, 2017; COD 4002857"}, {"quantity": "c", "value": 17.299, "conditions": "at an unlisted temperature", "source": "Chemistry of Materials, 2017; COD 4002857"}], "calculated": {"the local density approximation": [{"method": "LDA", "program": "our DFT code", "values": {"volume": 38.51, "a": 13.218, "c": 16.797}, "minus_measured": {"volume": -4.23, "a": -0.504, "c": -0.502}, "volume_above_measured_percent": -9.9, "vCPU_hours": 0.19, "longest_run": "Our DFT code, LDA single point (22 atoms, 3×3×3 k-mesh, spin-polarised): 54 s on 4 vCPUs (Intel Xeon)"}], "GGAs": [{"method": "AM05", "program": "VASP 6.6.1", "values": {"volume": 44.41, "a": 13.945, "c": 17.405}, "minus_measured": {"volume": 1.67, "a": 0.223, "c": 0.106}, "volume_above_measured_percent": 3.9}, {"method": "BLYP", "program": "our DFT code", "values": {"volume": 49.46, "a": 14.495, "c": 17.94}, "minus_measured": {"volume": 6.72, "a": 0.773, "c": 0.641}, "volume_above_measured_percent": 15.7, "vCPU_hours": 0.48, "longest_run": "Our DFT code, BLYP single point (22 atoms, 3×3×3 k-mesh, spin-polarised): 55 s on 4 vCPUs (Intel Xeon)"}, {"method": "PBE", "program": "VASP 6.6.1", "values": {"volume": 45.59, "a": 14.065, "c": 17.563}, "minus_measured": {"volume": 2.85, "a": 0.343, "c": 0.264}, "volume_above_measured_percent": 6.7}, {"method": "PBE", "program": "our DFT code", "values": {"volume": 45.62, "a": 14.068, "c": 17.565}, "minus_measured": {"volume": 2.88, "a": 0.346, "c": 0.266}, "volume_above_measured_percent": 6.7, "vCPU_hours": 0.27, "longest_run": "Our DFT code, PBE single point (22 atoms, 3×3×3 k-mesh, spin-polarised): 62 s on 4 vCPUs (Intel Xeon)"}, {"method": "PBEsol", "program": "our DFT code", "values": {"volume": 41.59, "a": 13.596, "c": 17.144}, "minus_measured": {"volume": -1.15, "a": -0.126, "c": -0.155}, "volume_above_measured_percent": -2.7, "vCPU_hours": 0.24, "longest_run": "Our DFT code, PBEsol single point (22 atoms, 3×3×3 k-mesh, spin-polarised): 57 s on 4 vCPUs (Intel Xeon)"}, {"method": "PBEsol", "program": "VASP 6.6.1", "values": {"volume": 41.58, "a": 13.597, "c": 17.142}, "minus_measured": {"volume": -1.16, "a": -0.125, "c": -0.157}, "volume_above_measured_percent": -2.7}, {"method": "revPBE", "program": "our DFT code", "values": {"volume": 50.05, "a": 14.563, "c": 17.987}, "minus_measured": {"volume": 7.31, "a": 0.841, "c": 0.688}, "volume_above_measured_percent": 17.1, "vCPU_hours": 0.39, "longest_run": "Our DFT code, revPBE single point (22 atoms, 3×3×3 k-mesh, spin-polarised): 63 s on 4 vCPUs (Intel Xeon)"}, {"method": "RPBE", "program": "our DFT code", "values": {"volume": 50.98, "a": 14.66, "c": 18.075}, "minus_measured": {"volume": 8.24, "a": 0.938, "c": 0.776}, "volume_above_measured_percent": 19.3, "vCPU_hours": 0.4, "longest_run": "Our DFT code, RPBE single point (22 atoms, 3×3×3 k-mesh, spin-polarised): 61 s on 4 vCPUs (Intel Xeon)"}], "GGAs with dispersion forces": [{"method": "BEEF-vdW", "program": "VASP 6.6.1", "values": {"volume": 47.09, "a": 14.227, "c": 17.731}, "minus_measured": {"volume": 4.35, "a": 0.505, "c": 0.432}, "volume_above_measured_percent": 10.2}, {"method": "optB86b-vdW", "program": "VASP 6.6.1", "values": {"volume": 41.76, "a": 13.594, "c": 17.222}, "minus_measured": {"volume": -0.98, "a": -0.128, "c": -0.077}, "volume_above_measured_percent": -2.3}, {"method": "optB88-vdW", "program": "VASP 6.6.1", "values": {"volume": 42.13, "a": 13.634, "c": 17.271}, "minus_measured": {"volume": -0.61, "a": -0.088, "c": -0.028}, "volume_above_measured_percent": -1.4}, {"method": "PBE+D3", "program": "our DFT code", "values": {"volume": 42.85, "a": 13.729, "c": 17.326}, "minus_measured": {"volume": 0.11, "a": 0.007, "c": 0.027}, "volume_above_measured_percent": 0.3, "vCPU_hours": 0.26, "longest_run": "Our DFT code, PBE+D3 single point (22 atoms, 3×3×3 k-mesh, spin-polarised): 54 s on 4 vCPUs (Intel Xeon)"}, {"method": "rev-vdW-DF2", "program": "VASP 6.6.1", "values": {"volume": 42.12, "a": 13.638, "c": 17.257}, "minus_measured": {"volume": -0.62, "a": -0.084, "c": -0.042}, "volume_above_measured_percent": -1.5}, {"method": "revPBE+D3", "program": "our DFT code", "values": {"volume": 44.32, "a": 13.881, "c": 17.53}, "minus_measured": {"volume": 1.58, "a": 0.159, "c": 0.231}, "volume_above_measured_percent": 3.7, "vCPU_hours": 0.27, "longest_run": "Our DFT code, revPBE+D3 single point (22 atoms, 3×3×3 k-mesh, spin-polarised): 63 s on 4 vCPUs (Intel Xeon)"}, {"method": "rVV10", "program": "VASP 6.6.1", "values": {"volume": 42.05, "a": 13.618, "c": 17.283}, "minus_measured": {"volume": -0.69, "a": -0.104, "c": -0.016}, "volume_above_measured_percent": -1.6}, {"method": "vdW-DF-cx", "program": "VASP 6.6.1", "values": {"volume": 41.81, "a": 13.603, "c": 17.219}, "minus_measured": {"volume": -0.93, "a": -0.119, "c": -0.08}, "volume_above_measured_percent": -2.2}, {"method": "vdW-DF2", "program": "VASP 6.6.1", "values": {"volume": 45.82, "a": 14.044, "c": 17.705}, "minus_measured": {"volume": 3.08, "a": 0.322, "c": 0.406}, "volume_above_measured_percent": 7.2}, {"method": "vdW-DF3-opt2", "program": "VASP 6.6.1", "values": {"volume": 41.43, "a": 13.556, "c": 17.182}, "minus_measured": {"volume": -1.31, "a": -0.166, "c": -0.117}, "volume_above_measured_percent": -3.1}], "meta-GGAs": [{"method": "LAK", "program": "VASP 6.6.1", "values": {"volume": 43.52, "a": 13.787, "c": 17.448}, "minus_measured": {"volume": 0.78, "a": 0.065, "c": 0.149}, "volume_above_measured_percent": 1.8}, {"method": "MS2", "program": "VASP 6.6.1", "values": {"volume": 43.64, "a": 13.831, "c": 17.387}, "minus_measured": {"volume": 0.9, "a": 0.109, "c": 0.088}, "volume_above_measured_percent": 2.1}, {"method": "revTPSS", "program": "VASP 6.6.1", "values": {"volume": 44.57, "a": 13.939, "c": 17.48}, "minus_measured": {"volume": 1.83, "a": 0.217, "c": 0.181}, "volume_above_measured_percent": 4.3}, {"method": "r²SCAN", "program": "our DFT code", "values": {"volume": 43.77, "a": 13.834, "c": 17.432}, "minus_measured": {"volume": 1.03, "a": 0.112, "c": 0.133}, "volume_above_measured_percent": 2.4, "vCPU_hours": 0.22, "longest_run": "Our DFT code, r²SCAN single point with band energies (22 atoms, 3×3×3 k-mesh, bands at 24 k-points): 14 s on 16 vCPUs (Intel Xeon)"}, {"method": "r²SCAN", "program": "VASP 6.6.1", "values": {"volume": 43.74, "a": 13.832, "c": 17.425}, "minus_measured": {"volume": 1.0, "a": 0.11, "c": 0.126}, "volume_above_measured_percent": 2.3}, {"method": "r²SCAN", "program": "ABINIT 10.8.3", "values": {"volume": 43.94, "a": 13.85, "c": 17.458}, "minus_measured": {"volume": 1.2, "a": 0.128, "c": 0.159}, "volume_above_measured_percent": 2.8}, {"method": "r²SCAN+D3", "program": "our DFT code", "values": {"volume": 42.52, "a": 13.683, "c": 17.308}, "minus_measured": {"volume": -0.22, "a": -0.039, "c": 0.009}, "volume_above_measured_percent": -0.5, "vCPU_hours": 0.39, "longest_run": "Our DFT code, r²SCAN+D3 relaxation (22 atoms, 3×3×3 k-mesh, 5 steps): 47 s on 16 vCPUs (Intel Xeon)"}, {"method": "r²SCAN+D4", "program": "our DFT code", "values": {"volume": 43.01, "a": 13.744, "c": 17.354}, "minus_measured": {"volume": 0.27, "a": 0.022, "c": 0.055}, "volume_above_measured_percent": 0.6, "vCPU_hours": 0.32, "longest_run": "Our DFT code, r²SCAN+D4 single point (22 atoms, 3×3×3 k-mesh, spin-polarised): 29 s on 16 vCPUs (Intel Xeon)"}, {"method": "r²SCAN+rVV10", "program": "our DFT code", "values": {"volume": 41.83, "a": 13.597, "c": 17.244}, "minus_measured": {"volume": -0.91, "a": -0.125, "c": -0.055}, "volume_above_measured_percent": -2.1, "vCPU_hours": 0.29, "longest_run": "Our DFT code, r²SCAN+rVV10 relaxation (22 atoms, 3×3×3 k-mesh, 5 steps): 14 s on 16 vCPUs (AMD EPYC)"}, {"method": "r²SCAN-L", "program": "VASP 6.6.1", "values": {"volume": 43.1, "a": 13.764, "c": 17.34}, "minus_measured": {"volume": 0.36, "a": 0.042, "c": 0.041}, "volume_above_measured_percent": 0.8}, {"method": "SCAN", "program": "VASP 6.6.1", "values": {"volume": 43.01, "a": 13.743, "c": 17.355}, "minus_measured": {"volume": 0.27, "a": 0.021, "c": 0.056}, "volume_above_measured_percent": 0.6}], "hybrid functionals": [{"method": "B3LYP", "program": "our DFT code", "values": {"volume": 47.66, "a": 14.299, "c": 17.764}, "minus_measured": {"volume": 4.92, "a": 0.577, "c": 0.465}, "volume_above_measured_percent": 11.5, "vCPU_hours": 0.71, "longest_run": "Our DFT code, B3LYP relaxation (22 atoms, 4 k-points, 5 steps): 46 s on 16 vCPUs (Intel Xeon)"}, {"method": "HSE06", "program": "our DFT code", "values": {"volume": 44.82, "a": 13.979, "c": 17.482}, "minus_measured": {"volume": 2.08, "a": 0.257, "c": 0.183}, "volume_above_measured_percent": 4.9, "vCPU_hours": 0.67, "longest_run": "Our DFT code, HSE06 single point with band energies (22 atoms, 4 k-points, bands at 3 k-points): 33 s on 16 vCPUs (Intel Xeon)"}, {"method": "HSE06", "program": "VASP 6.6.1", "values": {"volume": 44.79, "a": 13.975, "c": 17.479}, "minus_measured": {"volume": 2.05, "a": 0.253, "c": 0.18}, "volume_above_measured_percent": 4.8}, {"method": "HSE06+D3", "program": "our DFT code", "values": {"volume": 41.03, "a": 13.516, "c": 17.118}, "minus_measured": {"volume": -1.71, "a": -0.206, "c": -0.181}, "volume_above_measured_percent": -4.0, "vCPU_hours": 0.54, "longest_run": "Our DFT code, HSE06+D3 relaxation (22 atoms, 4 k-points, 4 steps): 16 s on 16 vCPUs (AMD EPYC)"}, {"method": "HSEsol", "program": "our DFT code", "values": {"volume": 41.89, "a": 13.635, "c": 17.169}, "minus_measured": {"volume": -0.85, "a": -0.087, "c": -0.13}, "volume_above_measured_percent": -2.0, "vCPU_hours": 2.0, "longest_run": "Our DFT code, HSEsol relaxation (22 atoms, 4 k-points, 5 steps): 5.1 min on 16 vCPUs (AMD EPYC)"}, {"method": "PBE0", "program": "our DFT code", "values": {"volume": 44.71, "a": 13.965, "c": 17.472}, "minus_measured": {"volume": 1.97, "a": 0.243, "c": 0.173}, "volume_above_measured_percent": 4.6, "vCPU_hours": 0.66, "longest_run": "Our DFT code, PBE0 relaxation (22 atoms, 4 k-points, 5 steps): 30 s on 16 vCPUs (AMD EPYC)"}, {"method": "r²SCAN0", "program": "our DFT code", "values": {"volume": 43.52, "a": 13.809, "c": 17.392}, "minus_measured": {"volume": 0.78, "a": 0.087, "c": 0.093}, "volume_above_measured_percent": 1.8, "vCPU_hours": 0.63, "longest_run": "Our DFT code, r²SCAN0 relaxation (22 atoms, 4 k-points, 4 steps): 43 s on 16 vCPUs (Intel Xeon)"}, {"method": "r²SCANh", "program": "our DFT code", "values": {"volume": 43.7, "a": 13.827, "c": 17.42}, "minus_measured": {"volume": 0.96, "a": 0.105, "c": 0.121}, "volume_above_measured_percent": 2.2, "vCPU_hours": 0.5, "longest_run": "Our DFT code, r²SCANh relaxation (22 atoms, 4 k-points, 3 steps): 18 s on 16 vCPUs (AMD EPYC)"}]}, "without_a_value": [{"methods": ["OFR2 in VASP"], "why": "Our set-up doesn't run it."}]}